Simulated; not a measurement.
{"formula": "NaMgF3", "space_group": "Pnma", "property": "stiffness", "units": {"bulk modulus": "GPa", "isotropic shear modulus": "GPa"}, "notes": ["Crystals usually soften as they warm, so a modulus that is measured at room temperature tends to lie below the true one at 0 K.", "The starting structure is a measured one from the Crystallography Open Database, with 20 atoms in the primitive cell.", "A method without structure_from relaxed the crystal itself. Its time sums all of its runs on this crystal, with any search of magnetic orders. A method with structure_from starts from that ground state, whose runs its time leaves out, and so does one with relaxed_again_from, which then relaxes the crystal by its own method. Runs on elements and free atoms, which many crystals share, are mostly left out too. Machines differ, so like runs' times can differ severalfold. K-points are counted before symmetry."], "measured": [{"quantity": "bulk modulus", "value": 75.6, "conditions": "at room temperature, by Brillouin spectroscopy, on a single crystal", "source": "Zhao and Weidner, Physics and Chemistry of Minerals, 1993"}, {"quantity": "isotropic shear modulus", "value": 46.7, "conditions": "at room temperature, by Brillouin spectroscopy, on a single crystal", "source": "Zhao and Weidner, Physics and Chemistry of Minerals, 1993"}], "calculated": {"learned potentials": [{"method": "PET-MAD, Reuss's bound at 300 K, on a structure that the potential relaxed and DFT didn't", "program": "the learned potential PET-MAD", "relaxed_again_from": "r²SCAN", "calculation": "quasi-harmonic phonons in a learned potential", "values": {"bulk modulus": 71.7}, "details": {"bulk modulus": "and 79.2 at 0 K without vibrations"}, "minus_measured": {"bulk modulus": -3.9}, "vCPU_hours": 0.59, "longest_run": "The learned potential PET-MAD, relaxation, and quasi-harmonic phonons in supercells (20-atom unit cell): 8.5 min on 4 vCPUs (AMD EPYC)"}, {"method": "PET-OMAD, Reuss's bound at 300 K, on a structure that the potential relaxed and DFT didn't", "program": "the learned potential PET-OMAD", "relaxed_again_from": "r²SCAN", "calculation": "quasi-harmonic phonons in a learned potential", "values": {"bulk modulus": 63.6}, "details": {"bulk modulus": "and 71.0 at 0 K without vibrations"}, "minus_measured": {"bulk modulus": -12.0}, "vCPU_hours": 0.45, "longest_run": "The learned potential PET-OMAD, relaxation, and quasi-harmonic phonons in supercells (20-atom unit cell): 6.5 min on 4 vCPUs (AMD EPYC)"}, {"method": "PET-OMat, Reuss's bound at 300 K, on a structure that the potential relaxed and DFT didn't", "program": "the learned potential PET-OMat", "relaxed_again_from": "r²SCAN", "calculation": "quasi-harmonic phonons in a learned potential", "values": {"bulk modulus": 60.8}, "details": {"bulk modulus": "and 68.2 at 0 K without vibrations"}, "minus_measured": {"bulk modulus": -14.8}, "vCPU_hours": 0.45, "longest_run": "The learned potential PET-OMat, relaxation, and quasi-harmonic phonons in supercells (20-atom unit cell): 6.5 min on 4 vCPUs (AMD EPYC)"}], "the local density approximation": [{"method": "LDA", "program": "our DFT code", "structure_from": "LDA", "calculation": "small strains", "values": {"bulk modulus": 84.6, "isotropic shear modulus": 47.2}, "minus_measured": {"bulk modulus": 9.0, "isotropic shear modulus": 0.5}, "vCPU_hours": 0.41, "longest_run": "Our DFT code, LDA relaxation in a fixed cell for the elastic constants (20 atoms, 96 k-points, 5 steps): 31 s on 16 vCPUs (Intel Xeon)"}], "GGAs": [{"method": "AM05", "program": "VASP 6.6.1", "structure_from": "AM05", "calculation": "small strains", "values": {"bulk modulus": 67.8, "isotropic shear modulus": 41.8}, "minus_measured": {"bulk modulus": -7.8, "isotropic shear modulus": -4.9}}, {"method": "BLYP", "program": "our DFT code", "structure_from": "BLYP", "calculation": "small strains", "values": {"bulk modulus": 66.5, "isotropic shear modulus": 40.3}, "minus_measured": {"bulk modulus": -9.1, "isotropic shear modulus": -6.4}, "vCPU_hours": 0.32, "longest_run": "Our DFT code, BLYP relaxation in a fixed cell for the elastic constants (20 atoms, 72 k-points, 5 steps): 16 s on 16 vCPUs (AMD EPYC)"}, {"method": "PBE", "program": "our DFT code", "structure_from": "PBE", "calculation": "small strains", "values": {"bulk modulus": 67.4, "isotropic shear modulus": 40.9}, "minus_measured": {"bulk modulus": -8.2, "isotropic shear modulus": -5.8}, "vCPU_hours": 0.31, "longest_run": "Our DFT code, PBE relaxation in a fixed cell for the elastic constants (20 atoms, 72 k-points, 4 steps): 15 s on 16 vCPUs (Intel Xeon)"}, {"method": "PBEsol", "program": "our DFT code", "structure_from": "PBEsol", "calculation": "small strains", "values": {"bulk modulus": 71.9, "isotropic shear modulus": 43.0}, "minus_measured": {"bulk modulus": -3.7, "isotropic shear modulus": -3.7}, "vCPU_hours": 0.43, "longest_run": "Our DFT code, PBEsol relaxation in a fixed cell for the elastic constants (20 atoms, 90 k-points, 5 steps): 17 s on 16 vCPUs (Intel Xeon)"}, {"method": "PBEsol, Reuss's bound at 300 K, on the crystal relaxed again in that", "program": "Our DFT code; the learned potential PET-OMAD; the learned potential PET-MAD; the learned potential PET-OMat", "relaxed_again_from": "r²SCAN", "calculation": "quasi-harmonic phonons", "notes": ["Learned potentials only chose its wavevectors and screened its stability."], "values": {"bulk modulus": 64.6}, "details": {"bulk modulus": "and 71.5 at 0 K without vibrations"}, "minus_measured": {"bulk modulus": -11.0}, "vCPU_hours": 1.1, "longest_run": "Our DFT code, PBEsol single point (40 atoms, 24 k-points, 528 eV cutoff): 23 s on 4 vCPUs (AMD EPYC)"}, {"method": "revPBE", "program": "our DFT code", "structure_from": "revPBE", "calculation": "small strains", "values": {"bulk modulus": 59.8, "isotropic shear modulus": 38.1}, "minus_measured": {"bulk modulus": -15.8, "isotropic shear modulus": -8.6}, "vCPU_hours": 0.4, "longest_run": "Our DFT code, revPBE relaxation in a fixed cell for the elastic constants (20 atoms, 72 k-points, 5 steps): 26 s on 16 vCPUs (Intel Xeon)"}, {"method": "RPBE", "program": "our DFT code", "structure_from": "RPBE", "calculation": "small strains", "values": {"bulk modulus": 59.5, "isotropic shear modulus": 37.6}, "minus_measured": {"bulk modulus": -16.1, "isotropic shear modulus": -9.1}, "vCPU_hours": 0.49, "longest_run": "Our DFT code, RPBE relaxation in a fixed cell for the elastic constants (20 atoms, 72 k-points, 4 steps): 23 s on 16 vCPUs (Intel Xeon)"}], "GGAs with dispersion forces": [{"method": "optB86b-vdW", "program": "VASP 6.6.1", "structure_from": "optB86b-vdW", "calculation": "small strains", "values": {"bulk modulus": 71.9, "isotropic shear modulus": 43.6}, "minus_measured": {"bulk modulus": -3.7, "isotropic shear modulus": -3.1}}, {"method": "optB88-vdW", "program": "VASP 6.6.1", "structure_from": "optB88-vdW", "calculation": "small strains", "values": {"bulk modulus": 73.0, "isotropic shear modulus": 43.9}, "minus_measured": {"bulk modulus": -2.6, "isotropic shear modulus": -2.8}}, {"method": "PBE+D3", "program": "our DFT code", "structure_from": "PBE+D3", "calculation": "small strains", "values": {"bulk modulus": 72.1, "isotropic shear modulus": 43.1}, "minus_measured": {"bulk modulus": -3.5, "isotropic shear modulus": -3.6}, "vCPU_hours": 0.51, "longest_run": "Our DFT code, PBE+D3 relaxation in a fixed cell for the elastic constants (20 atoms, 90 k-points, 4 steps): 26 s on 16 vCPUs (Intel Xeon)"}, {"method": "rev-vdW-DF2", "program": "VASP 6.6.1", "structure_from": "rev-vdW-DF2", "calculation": "small strains", "values": {"bulk modulus": 71.0, "isotropic shear modulus": 43.3}, "minus_measured": {"bulk modulus": -4.6, "isotropic shear modulus": -3.4}}, {"method": "revPBE+D3", "program": "our DFT code", "structure_from": "revPBE+D3", "calculation": "small strains", "values": {"bulk modulus": 67.6, "isotropic shear modulus": 42.2}, "minus_measured": {"bulk modulus": -8.0, "isotropic shear modulus": -4.5}, "vCPU_hours": 0.4, "longest_run": "Our DFT code, revPBE+D3 relaxation in a fixed cell for the elastic constants (20 atoms, 90 k-points, 5 steps): 18 s on 16 vCPUs (Intel Xeon)"}, {"method": "rVV10", "program": "VASP 6.6.1", "structure_from": "rVV10", "calculation": "small strains", "values": {"bulk modulus": 74.0, "isotropic shear modulus": 42.7}, "minus_measured": {"bulk modulus": -1.6, "isotropic shear modulus": -4.0}}, {"method": "vdW-DF-cx", "program": "VASP 6.6.1", "structure_from": "vdW-DF-cx", "calculation": "small strains", "values": {"bulk modulus": 68.8, "isotropic shear modulus": 42.8}, "minus_measured": {"bulk modulus": -6.8, "isotropic shear modulus": -3.9}}, {"method": "vdW-DF2", "program": "VASP 6.6.1", "structure_from": "vdW-DF2", "calculation": "small strains", "values": {"bulk modulus": 71.6, "isotropic shear modulus": 41.9}, "minus_measured": {"bulk modulus": -4.0, "isotropic shear modulus": -4.8}}, {"method": "vdW-DF3-opt2", "program": "VASP 6.6.1", "structure_from": "vdW-DF3-opt2", "calculation": "small strains", "values": {"bulk modulus": 72.9, "isotropic shear modulus": 43.8}, "minus_measured": {"bulk modulus": -2.7, "isotropic shear modulus": -2.9}}], "meta-GGAs": [{"method": "MS2", "program": "VASP 6.6.1", "structure_from": "MS2", "calculation": "small strains", "values": {"bulk modulus": 77.3, "isotropic shear modulus": 46.0}, "minus_measured": {"bulk modulus": 1.7, "isotropic shear modulus": -0.7}}, {"method": "revTPSS", "program": "VASP 6.6.1", "structure_from": "revTPSS", "calculation": "small strains", "values": {"bulk modulus": 69.5, "isotropic shear modulus": 43.7}, "minus_measured": {"bulk modulus": -6.1, "isotropic shear modulus": -3.0}}, {"method": "r²SCAN", "program": "our DFT code", "structure_from": "r²SCAN", "calculation": "small strains", "values": {"bulk modulus": 78.0, "isotropic shear modulus": 46.8}, "minus_measured": {"bulk modulus": 2.4, "isotropic shear modulus": 0.1}, "vCPU_hours": 0.54, "longest_run": "Our DFT code, r²SCAN relaxation in a fixed cell for the elastic constants (20 atoms, 90 k-points, 4 steps): 24 s on 16 vCPUs (Intel Xeon)"}, {"method": "r²SCAN+D3", "program": "our DFT code", "structure_from": "r²SCAN+D3", "calculation": "small strains", "values": {"bulk modulus": 80.8, "isotropic shear modulus": 48.0}, "minus_measured": {"bulk modulus": 5.2, "isotropic shear modulus": 1.3}, "vCPU_hours": 0.72, "longest_run": "Our DFT code, r²SCAN+D3 relaxation in a fixed cell for the elastic constants (20 atoms, 90 k-points, 4 steps): 34 s on 16 vCPUs (Intel Xeon)"}, {"method": "r²SCAN+D4", "program": "our DFT code", "structure_from": "r²SCAN+D4", "calculation": "small strains", "values": {"bulk modulus": 79.1, "isotropic shear modulus": 47.3}, "minus_measured": {"bulk modulus": 3.5, "isotropic shear modulus": 0.6}, "vCPU_hours": 0.63, "longest_run": "Our DFT code, r²SCAN+D4 relaxation in a fixed cell for the elastic constants (20 atoms, 90 k-points, 4 steps): 37 s on 16 vCPUs (Intel Xeon)"}, {"method": "r²SCAN+rVV10", "program": "our DFT code", "structure_from": "r²SCAN+rVV10", "calculation": "small strains", "values": {"bulk modulus": 80.7, "isotropic shear modulus": 47.7}, "minus_measured": {"bulk modulus": 5.1, "isotropic shear modulus": 1.0}, "vCPU_hours": 0.91, "longest_run": "Our DFT code, r²SCAN+rVV10 relaxation in a fixed cell for the elastic constants (20 atoms, 90 k-points, 4 steps): 52 s on 16 vCPUs (Intel Xeon)"}, {"method": "r²SCAN, Reuss's bound at 300 K", "program": "Our DFT code; the learned potential PET-OMAD; the learned potential PET-MAD; the learned potential PET-OMat", "structure_from": "r²SCAN", "calculation": "quasi-harmonic phonons", "notes": ["Learned potentials only chose its wavevectors and screened its stability."], "values": {"bulk modulus": 70.7}, "details": {"bulk modulus": "and 77.7 at 0 K without vibrations"}, "minus_measured": {"bulk modulus": -4.9}, "vCPU_hours": 2.4, "longest_run": "Our DFT code, r²SCAN single point (40 atoms, 24 k-points): 44 s on 16 vCPUs (Intel Xeon)"}], "hybrid functionals": [{"method": "B3LYP", "program": "our DFT code", "structure_from": "B3LYP", "calculation": "small strains in a hybrid", "notes": ["Our DFT code strained the relaxed crystal in B3LYP. Its stresses are corrected for a coarse k-mesh by runs of r²SCAN."], "values": {"bulk modulus": 73.0, "isotropic shear modulus": 44.3}, "minus_measured": {"bulk modulus": -2.6, "isotropic shear modulus": -2.4}, "vCPU_hours": 0.94, "longest_run": "Our DFT code, B3LYP relaxation in a fixed cell for the elastic constants (20 atoms, 18 k-points, 3 steps): 23 s on 16 vCPUs (Intel Xeon)"}, {"method": "HSE06", "program": "our DFT code", "structure_from": "HSE06", "calculation": "small strains in HSE06", "notes": ["Our DFT code strained the relaxed crystal in HSE06. Its stresses are corrected for a coarse k-mesh by runs of r²SCAN."], "values": {"bulk modulus": 73.9, "isotropic shear modulus": 45.0}, "minus_measured": {"bulk modulus": -1.7, "isotropic shear modulus": -1.7}, "vCPU_hours": 2.9, "longest_run": "Our DFT code, HSE06 relaxation in a fixed cell for the elastic constants (20 atoms, 18 k-points, 3 steps): 92 s on 16 vCPUs (AMD EPYC)"}, {"method": "HSE06+D3", "program": "our DFT code", "structure_from": "HSE06+D3", "calculation": "small strains in HSE06", "notes": ["Our DFT code strained the relaxed crystal in HSE06+D3. Its stresses are corrected for a coarse k-mesh by runs of r²SCAN+rVV10."], "values": {"bulk modulus": 80.1, "isotropic shear modulus": 47.9}, "minus_measured": {"bulk modulus": 4.5, "isotropic shear modulus": 1.2}, "vCPU_hours": 3.4, "longest_run": "Our DFT code, HSE06+D3 relaxation in a fixed cell for the elastic constants (20 atoms, 18 k-points, 3 steps): 2.5 min on 16 vCPUs (AMD EPYC)"}, {"method": "HSEsol", "program": "our DFT code", "structure_from": "HSEsol", "calculation": "small strains in a hybrid", "notes": ["Our DFT code strained the relaxed crystal in HSEsol. Its stresses are corrected for a coarse k-mesh by runs of r²SCAN."], "values": {"bulk modulus": 77.5, "isotropic shear modulus": 46.8}, "minus_measured": {"bulk modulus": 1.9, "isotropic shear modulus": 0.1}, "vCPU_hours": 2.5, "longest_run": "Our DFT code, HSEsol relaxation in a fixed cell for the elastic constants (20 atoms, 18 k-points, 4 steps): 2.0 min on 16 vCPUs (Intel Xeon)"}, {"method": "PBE0", "program": "our DFT code", "structure_from": "PBE0", "calculation": "small strains in a hybrid", "notes": ["Our DFT code strained the relaxed crystal in PBE0. Its stresses are corrected for a coarse k-mesh by runs of r²SCAN."], "values": {"bulk modulus": 73.6, "isotropic shear modulus": 45.0}, "minus_measured": {"bulk modulus": -2.0, "isotropic shear modulus": -1.7}, "vCPU_hours": 1.2, "longest_run": "Our DFT code, PBE0 relaxation in a fixed cell for the elastic constants (20 atoms, 18 k-points, 3 steps): 37 s on 16 vCPUs (Intel Xeon)"}, {"method": "r²SCAN0", "program": "our DFT code", "structure_from": "r²SCAN0", "calculation": "small strains in a hybrid", "notes": ["Our DFT code strained the relaxed crystal in r²SCAN0. Its stresses are corrected for a coarse k-mesh by runs of r²SCAN."], "values": {"bulk modulus": 80.9, "isotropic shear modulus": 49.0}, "minus_measured": {"bulk modulus": 5.3, "isotropic shear modulus": 2.3}, "vCPU_hours": 1.1, "longest_run": "Our DFT code, r²SCAN relaxation in a fixed cell for the elastic constants (20 atoms, 96 k-points, 4 steps): 25 s on 16 vCPUs (Intel Xeon)"}, {"method": "r²SCANh", "program": "our DFT code", "structure_from": "r²SCANh", "calculation": "small strains in a hybrid", "notes": ["Our DFT code strained the relaxed crystal in r²SCANh. Its stresses are corrected for a coarse k-mesh by runs of r²SCAN."], "values": {"bulk modulus": 79.0, "isotropic shear modulus": 47.8}, "minus_measured": {"bulk modulus": 3.4, "isotropic shear modulus": 1.1}, "vCPU_hours": 1.0, "longest_run": "Our DFT code, r²SCAN single point for the elastic constants (20 atoms, 90 k-points): 37 s on 4 vCPUs (Intel Xeon)"}], "the RPA": [{"method": "RPA", "program": "our DFT code", "structure_from": "r²SCAN", "calculation": "the RPA on the bulk modulus", "uncertainty_of_the_calculation": {"bulk modulus": 3.7}, "notes": ["Only the RPA's energies were repeated. The cells and the curve's shape are the same in both results."], "values": {"bulk modulus": 78.4}, "minus_measured": {"bulk modulus": 2.8}, "vCPU_hours": 399, "longest_run": "Our DFT code, RPA@r²SCAN total energy with its ground state (20 atoms, 2×2×2 k-mesh, 1,428 empty bands, 400 eV response cutoff): 2.0 h on 32 vCPUs (Intel Xeon)"}, {"method": "RPA", "program": "VASP 6.6.1; our DFT code", "structure_from": "r²SCAN", "calculation": "the RPA on the bulk modulus", "qualified_as": {"bulk modulus": "on PBEsol's orbitals, and not r²SCAN's"}, "uncertainty_of_the_calculation": {"bulk modulus": 8.0}, "values": {"bulk modulus": 76.9}, "minus_measured": {"bulk modulus": 1.3}}], "quantum Monte Carlo and coupled clusters": [{"method": "AFQMC, under hydrostatic pressure", "program": "Our DFT code; VASP 6.6.1", "structure_from": "r²SCAN", "calculation": "AFQMC on the volume", "qualified_as": {"bulk modulus": "in a supercell of 20 atoms, carried to the infinite crystal by the RPA"}, "uncertainty_of_the_calculation": {"bulk modulus": 7.0}, "notes": ["Our DFT code calculated the energy by auxiliary-field quantum Monte Carlo (AFQMC) at 10.06, 11.12 and 12.29 Å³ per atom, in a supercell of 20 atoms at one k-point, with a basis made from PBEsol's orbitals. VASP carried it to the infinite crystal by the random-phase approximation (RPA) on Hartree–Fock orbitals. The cell's shape changes as it does under a slight pressure in r²SCAN. At each volume, r²SCAN relaxed the atoms."], "values": {"bulk modulus": 69.8}, "minus_measured": {"bulk modulus": -5.8}}]}, "without_a_value": [{"methods": ["small strains, on BEEF-vdW in VASP"], "why": "It ran, and gave no value of this that we count. Its report says: Stiffness: no reliable result. Two cells with opposite strains lie on average 0.06 meV per atom lower than they would if their stress were linear in the strain, so the stresses give no reliable elastic constants. That happens where the atoms are about to shift off their places, and any strain of that kind tips them."}, {"methods": ["small strains, on LAK in VASP"], "why": "It ran, and gave no value of this that we count. Its report says: Stiffness: no reliable result. Two cells with opposite strains lie on average 0.24 meV per atom lower than they would if their stress were linear in the strain, so the stresses give no reliable elastic constants. That happens where the atoms are about to shift off their places, and any strain of that kind tips them."}, {"methods": ["small strains, on r²SCAN in VASP"], "why": "It ran, and gave no value of this that we count. Its report says: Stiffness: no reliable result. Two cells with opposite strains lie on average 0.07 meV per atom lower than they would if their stress were linear in the strain, so the stresses give no reliable elastic constants. That happens where the atoms are about to shift off their places, and any strain of that kind tips them."}, {"methods": ["small strains, on SCAN in VASP"], "why": "It ran, and gave no value of this that we count. Its report says: Stiffness: no reliable result. Two cells with opposite strains lie on average 0.16 meV per atom lower than they would if their stress were linear in the strain, so the stresses give no reliable elastic constants. That happens where the atoms are about to shift off their places, and any strain of that kind tips them."}, {"methods": ["small strains, on OFR2 in VASP"], "why": "It ran, and gave no value of this that we count. Its report says: Stiffness: no reliable result. Two cells with opposite strains lie on average 0.22 meV per atom lower than they would if their stress were linear in the strain, so the stresses give no reliable elastic constants. That happens where the atoms are about to shift off their places, and any strain of that kind tips them."}]}